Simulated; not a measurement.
{"formula": "In4Se3", "space_group": "Pnnm", "property": "stiffness", "units": {"isotropic Young's modulus": "GPa", "elastic constant C₁₁": "GPa", "elastic constant C₁₂": "GPa", "elastic constant C₁₃": "GPa", "elastic constant C₃₃": "GPa", "elastic constant C₄₄": "GPa", "elastic constant C₆₆": "GPa"}, "notes": ["Crystals usually soften as they warm, so a modulus that is measured at room temperature tends to lie below the true one at 0 K.", "The starting structure is a calculated one from the Materials Project, with 28 atoms in the primitive cell.", "A method without structure_from relaxed the crystal itself. Its time sums all of its runs on this crystal, with any search of magnetic orders. A method with structure_from starts from that ground state, whose runs its time leaves out, and so does one with relaxed_again_from, which then relaxes the crystal by its own method. Runs on elements and free atoms, which many crystals share, are mostly left out too. Machines differ, so like runs' times can differ severalfold. K-points are counted before symmetry."], "measured": [{"quantity": "isotropic Young's modulus", "value": 47, "conditions": "from the speeds of sound, on a polycrystal", "source": "Luu et al., ACS Applied Energy Materials, 2020"}, {"quantity": "isotropic Poisson's ratio", "value": 0.25, "conditions": "from the speeds of sound, on a polycrystal", "source": "Luu et al., ACS Applied Energy Materials, 2020"}, {"quantity": "elastic constant C₁₁", "value": 66.5, "source": "quoted by Luu et al., ACS Applied Energy Materials, 2020", "remark": "In this crystal's measurements, c should be the shortest and b the longest. They haven't been renamed to suit the calculated cell, which may name its axes otherwise, as may the papers."}, {"quantity": "elastic constant C₁₂", "value": 10.8, "source": "quoted by Luu et al., ACS Applied Energy Materials, 2020", "remark": "In this crystal's measurements, c should be the shortest and b the longest. They haven't been renamed to suit the calculated cell, which may name its axes otherwise, as may the papers."}, {"quantity": "elastic constant C₁₃", "value": 22.4, "source": "quoted by Luu et al., ACS Applied Energy Materials, 2020", "remark": "In this crystal's measurements, c should be the shortest and b the longest. They haven't been renamed to suit the calculated cell, which may name its axes otherwise, as may the papers."}, {"quantity": "elastic constant C₃₃", "value": 64.3, "source": "quoted by Luu et al., ACS Applied Energy Materials, 2020", "remark": "In this crystal's measurements, c should be the shortest and b the longest. They haven't been renamed to suit the calculated cell, which may name its axes otherwise, as may the papers."}, {"quantity": "elastic constant C₄₄", "value": 26.6, "source": "quoted by Luu et al., ACS Applied Energy Materials, 2020", "remark": "In this crystal's measurements, c should be the shortest and b the longest. They haven't been renamed to suit the calculated cell, which may name its axes otherwise, as may the papers."}, {"quantity": "elastic constant C₆₆", "value": 19, "source": "quoted by Luu et al., ACS Applied Energy Materials, 2020", "remark": "In this crystal's measurements, c should be the shortest and b the longest. They haven't been renamed to suit the calculated cell, which may name its axes otherwise, as may the papers."}], "calculated": {"hybrid functionals": [{"method": "B3LYP", "program": "dft", "structure_from": "B3LYP", "calculation": "small strains in a hybrid", "notes": ["The DFT code strained the relaxed crystal in B3LYP. Its stresses are corrected for a coarse k-mesh by runs of r²SCAN."], "caution": "Some of these results are doubtful; see the notes after them.", "values": {"isotropic Young's modulus": 23.3, "isotropic Poisson's ratio": 0.221, "elastic constant C₁₁": 41.9, "elastic constant C₁₂": 5.2, "elastic constant C₁₃": 6.3, "elastic constant C₃₃": 50.3, "elastic constant C₄₄": 6.0, "elastic constant C₆₆": 11.2}, "details": {"elastic constant C₁₁": "with a, b and c as the axes of 12.81, 17.05 and 4.16 Å", "elastic constant C₁₂": "with a, b and c as the axes of 12.81, 17.05 and 4.16 Å", "elastic constant C₁₃": "with a, b and c as the axes of 12.81, 17.05 and 4.16 Å", "elastic constant C₃₃": "with a, b and c as the axes of 12.81, 17.05 and 4.16 Å", "elastic constant C₄₄": "with a, b and c as the axes of 12.81, 17.05 and 4.16 Å", "elastic constant C₆₆": "with a, b and c as the axes of 12.81, 17.05 and 4.16 Å"}, "minus_measured": {"isotropic Young's modulus": -23.7, "isotropic Poisson's ratio": -0.029, "elastic constant C₁₁": -24.6, "elastic constant C₁₂": -5.6, "elastic constant C₁₃": -16.1, "elastic constant C₃₃": -14.0, "elastic constant C₄₄": -20.6, "elastic constant C₆₆": -7.8}, "vCPU_hours": 11, "longest_run": "r²SCAN relaxation in a fixed cell for the elastic constants (28 atoms, 72 k-points, 9 steps): 12 min on 16 vCPUs (Intel Xeon)", "notes_on_the_results": {"notes": ["Its relaxation moved far from the starting structure, so its bonding may differ from the real crystal's."]}}, {"method": "HSE06", "program": "dft", "structure_from": "HSE06", "calculation": "small strains in HSE06", "notes": ["The DFT code strained the relaxed crystal in HSE06. Its stresses are corrected for a coarse k-mesh by runs of r²SCAN."], "values": {"isotropic Young's modulus": 37.5, "isotropic Poisson's ratio": 0.235, "elastic constant C₁₁": 54.8, "elastic constant C₁₂": 10.9, "elastic constant C₁₃": 13.7, "elastic constant C₃₃": 60.6, "elastic constant C₄₄": 20.1, "elastic constant C₆₆": 16.3}, "details": {"elastic constant C₁₁": "with a, b and c as the axes of 12.48, 15.79 and 4.10 Å", "elastic constant C₁₂": "with a, b and c as the axes of 12.48, 15.79 and 4.10 Å", "elastic constant C₁₃": "with a, b and c as the axes of 12.48, 15.79 and 4.10 Å", "elastic constant C₃₃": "with a, b and c as the axes of 12.48, 15.79 and 4.10 Å", "elastic constant C₄₄": "with a, b and c as the axes of 12.48, 15.79 and 4.10 Å", "elastic constant C₆₆": "with a, b and c as the axes of 12.48, 15.79 and 4.10 Å"}, "minus_measured": {"isotropic Young's modulus": -9.5, "isotropic Poisson's ratio": -0.015, "elastic constant C₁₁": -11.7, "elastic constant C₁₂": 0.1, "elastic constant C₁₃": -8.7, "elastic constant C₃₃": -3.7, "elastic constant C₄₄": -6.5, "elastic constant C₆₆": -2.7}, "vCPU_hours": 3.7, "H100_GPU_hours": 0.0088, "longest_run": "r²SCAN relaxation in a fixed cell for the elastic constants (28 atoms, 72 k-points, 6 steps): 3.1 min on 16 vCPUs (AMD EPYC)"}, {"method": "HSE06+D3", "program": "dft", "structure_from": "HSE06+D3", "calculation": "small strains in HSE06", "notes": ["The DFT code strained the relaxed crystal in HSE06+D3. Its stresses are corrected for a coarse k-mesh by runs of r²SCAN+rVV10.", "Those differ slightly, which adds to the error of any difference between the runs, and can by itself fail a check."], "values": {"isotropic Young's modulus": 53.2, "isotropic Poisson's ratio": 0.267, "elastic constant C₁₁": 73.3, "elastic constant C₁₂": 20.0, "elastic constant C₁₃": 24.5, "elastic constant C₃₃": 74.0, "elastic constant C₄₄": 34.4, "elastic constant C₆₆": 22.1}, "details": {"elastic constant C₁₁": "with a, b and c as the axes of 12.19, 14.93 and 4.07 Å", "elastic constant C₁₂": "with a, b and c as the axes of 12.19, 14.93 and 4.07 Å", "elastic constant C₁₃": "with a, b and c as the axes of 12.19, 14.93 and 4.07 Å", "elastic constant C₃₃": "with a, b and c as the axes of 12.19, 14.93 and 4.07 Å", "elastic constant C₄₄": "with a, b and c as the axes of 12.19, 14.93 and 4.07 Å", "elastic constant C₆₆": "with a, b and c as the axes of 12.19, 14.93 and 4.07 Å"}, "minus_measured": {"isotropic Young's modulus": 6.2, "isotropic Poisson's ratio": 0.017, "elastic constant C₁₁": 6.8, "elastic constant C₁₂": 9.2, "elastic constant C₁₃": 2.1, "elastic constant C₃₃": 9.7, "elastic constant C₄₄": 7.8, "elastic constant C₆₆": 3.1}, "vCPU_hours": 19, "longest_run": "r²SCAN+rVV10 relaxation in a fixed cell for the elastic constants (28 atoms, 280 k-points, 7 steps): 11 min on 16 vCPUs (AMD EPYC)"}, {"method": "HSEsol", "program": "dft", "structure_from": "HSEsol", "calculation": "small strains in a hybrid", "notes": ["The DFT code strained the relaxed crystal in HSEsol. Its stresses are corrected for a coarse k-mesh by runs of r²SCAN."], "values": {"isotropic Young's modulus": 45.9, "isotropic Poisson's ratio": 0.258, "elastic constant C₁₁": 63.9, "elastic constant C₁₂": 16.3, "elastic constant C₁₃": 20.6, "elastic constant C₃₃": 69.2, "elastic constant C₄₄": 27.9, "elastic constant C₆₆": 19.6}, "details": {"elastic constant C₁₁": "with a, b and c as the axes of 12.28, 15.24 and 4.08 Å", "elastic constant C₁₂": "with a, b and c as the axes of 12.28, 15.24 and 4.08 Å", "elastic constant C₁₃": "with a, b and c as the axes of 12.28, 15.24 and 4.08 Å", "elastic constant C₃₃": "with a, b and c as the axes of 12.28, 15.24 and 4.08 Å", "elastic constant C₄₄": "with a, b and c as the axes of 12.28, 15.24 and 4.08 Å", "elastic constant C₆₆": "with a, b and c as the axes of 12.28, 15.24 and 4.08 Å"}, "minus_measured": {"isotropic Young's modulus": -1.1, "isotropic Poisson's ratio": 0.008, "elastic constant C₁₁": -2.6, "elastic constant C₁₂": 5.5, "elastic constant C₁₃": -1.8, "elastic constant C₃₃": 4.9, "elastic constant C₄₄": 1.3, "elastic constant C₆₆": 0.6}, "vCPU_hours": 24, "longest_run": "HSEsol relaxation in a fixed cell for the elastic constants (28 atoms, 4 k-points, 6 steps): 17 min on 16 vCPUs (Intel Xeon)"}, {"method": "PBE0", "program": "dft", "structure_from": "PBE0", "calculation": "small strains in a hybrid", "notes": ["The DFT code strained the relaxed crystal in PBE0. Its stresses are corrected for a coarse k-mesh by runs of r²SCAN."], "values": {"isotropic Young's modulus": 38.4, "isotropic Poisson's ratio": 0.237, "elastic constant C₁₁": 56.8, "elastic constant C₁₂": 11.5, "elastic constant C₁₃": 13.7, "elastic constant C₃₃": 61.7, "elastic constant C₄₄": 20.1, "elastic constant C₆₆": 16.8}, "details": {"elastic constant C₁₁": "with a, b and c as the axes of 12.46, 15.84 and 4.09 Å", "elastic constant C₁₂": "with a, b and c as the axes of 12.46, 15.84 and 4.09 Å", "elastic constant C₁₃": "with a, b and c as the axes of 12.46, 15.84 and 4.09 Å", "elastic constant C₃₃": "with a, b and c as the axes of 12.46, 15.84 and 4.09 Å", "elastic constant C₄₄": "with a, b and c as the axes of 12.46, 15.84 and 4.09 Å", "elastic constant C₆₆": "with a, b and c as the axes of 12.46, 15.84 and 4.09 Å"}, "minus_measured": {"isotropic Young's modulus": -8.6, "isotropic Poisson's ratio": -0.013, "elastic constant C₁₁": -9.7, "elastic constant C₁₂": 0.7, "elastic constant C₁₃": -8.7, "elastic constant C₃₃": -2.6, "elastic constant C₄₄": -6.5, "elastic constant C₆₆": -2.2}, "vCPU_hours": 9.6, "longest_run": "r²SCAN relaxation in a fixed cell for the elastic constants (28 atoms, 72 k-points, 7 steps): 7.9 min on 16 vCPUs (Intel Xeon)"}, {"method": "r²SCAN0", "program": "dft", "structure_from": "r²SCAN0", "calculation": "small strains in a hybrid", "notes": ["The DFT code strained the relaxed crystal in r²SCAN0. Its stresses are corrected for a coarse k-mesh by runs of r²SCAN."], "values": {"isotropic Young's modulus": 42.3, "isotropic Poisson's ratio": 0.24, "elastic constant C₁₁": 62.9, "elastic constant C₁₂": 13.3, "elastic constant C₁₃": 15.0, "elastic constant C₃₃": 66.6, "elastic constant C₄₄": 21.6, "elastic constant C₆₆": 18.3}, "details": {"elastic constant C₁₁": "with a, b and c as the axes of 12.44, 15.82 and 4.06 Å", "elastic constant C₁₂": "with a, b and c as the axes of 12.44, 15.82 and 4.06 Å", "elastic constant C₁₃": "with a, b and c as the axes of 12.44, 15.82 and 4.06 Å", "elastic constant C₃₃": "with a, b and c as the axes of 12.44, 15.82 and 4.06 Å", "elastic constant C₄₄": "with a, b and c as the axes of 12.44, 15.82 and 4.06 Å", "elastic constant C₆₆": "with a, b and c as the axes of 12.44, 15.82 and 4.06 Å"}, "minus_measured": {"isotropic Young's modulus": -4.7, "isotropic Poisson's ratio": -0.01, "elastic constant C₁₁": -3.6, "elastic constant C₁₂": 2.5, "elastic constant C₁₃": -7.4, "elastic constant C₃₃": 2.3, "elastic constant C₄₄": -5.0, "elastic constant C₆₆": -0.7}, "vCPU_hours": 7.7, "longest_run": "r²SCAN0 relaxation in a fixed cell for the elastic constants (28 atoms, 4 k-points, 6 steps): 3.5 min on 16 vCPUs (AMD EPYC)"}, {"method": "r²SCANh", "program": "dft", "structure_from": "r²SCANh", "calculation": "small strains in a hybrid", "notes": ["The DFT code strained the relaxed crystal in r²SCANh. Its stresses are corrected for a coarse k-mesh by runs of r²SCAN."], "values": {"isotropic Young's modulus": 40.9, "isotropic Poisson's ratio": 0.246, "elastic constant C₁₁": 59.5, "elastic constant C₁₂": 13.4, "elastic constant C₁₃": 15.4, "elastic constant C₃₃": 64.1, "elastic constant C₄₄": 22.0, "elastic constant C₆₆": 17.4}, "details": {"elastic constant C₁₁": "with a, b and c as the axes of 12.47, 15.74 and 4.09 Å", "elastic constant C₁₂": "with a, b and c as the axes of 12.47, 15.74 and 4.09 Å", "elastic constant C₁₃": "with a, b and c as the axes of 12.47, 15.74 and 4.09 Å", "elastic constant C₃₃": "with a, b and c as the axes of 12.47, 15.74 and 4.09 Å", "elastic constant C₄₄": "with a, b and c as the axes of 12.47, 15.74 and 4.09 Å", "elastic constant C₆₆": "with a, b and c as the axes of 12.47, 15.74 and 4.09 Å"}, "minus_measured": {"isotropic Young's modulus": -6.1, "isotropic Poisson's ratio": -0.004, "elastic constant C₁₁": -7.0, "elastic constant C₁₂": 2.6, "elastic constant C₁₃": -7.0, "elastic constant C₃₃": -0.2, "elastic constant C₄₄": -4.6, "elastic constant C₆₆": -1.6}, "vCPU_hours": 5.7, "longest_run": "r²SCAN relaxation in a fixed cell for the elastic constants (28 atoms, 64 k-points, 8 steps): 2.1 min on 16 vCPUs (AMD EPYC)"}]}}